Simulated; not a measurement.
{"formula": "Sm2O3", "space_group": "C2/m", "property": "cell", "units": {"volume": "Å³ per atom", "a": "Å", "b": "Å", "c": "Å", "β": "degrees"}, "notes": ["The measured volume is a single paper's, mostly at room temperature, and other papers' can differ from it by 1 or 2%.", "A calculated cell leaves out zero-point and thermal expansion, unless its method names them.", "The starting structure is a measured one from the Crystallography Open Database, with 15 atoms in the primitive cell.", "Our PAW files hold the 4f electrons of Sm in the core, as those of a trivalent ion, so its 4f moments and levels are left out unless a method treats that shell by name.", "The measured cell has been carried to the calculated one's setting, which needn't be its paper's.", "A method without structure_from relaxed the crystal itself. Its time sums all of its runs on this crystal, with any search of magnetic orders. A method with structure_from starts from that ground state, whose runs its time leaves out, and so does one with relaxed_again_from, which then relaxes the crystal by its own method. Runs on elements and free atoms, which many crystals share, are mostly left out too. Machines differ, so like runs' times can differ severalfold. K-points are counted before symmetry."], "measured": [{"quantity": "volume", "value": 14.97, "conditions": "at an unlisted temperature", "source": "Schleid and Meyer, Journal of the Less-Common Metals 149, 73, 1989; COD 1530724"}, {"quantity": "a", "value": 14.197, "conditions": "at an unlisted temperature", "source": "Schleid and Meyer, Journal of the Less-Common Metals 149, 73, 1989; COD 1530724"}, {"quantity": "b", "value": 3.627, "conditions": "at an unlisted temperature", "source": "Schleid and Meyer, Journal of the Less-Common Metals 149, 73, 1989; COD 1530724"}, {"quantity": "c", "value": 8.856, "conditions": "at an unlisted temperature", "source": "Schleid and Meyer, Journal of the Less-Common Metals 149, 73, 1989; COD 1530724"}, {"quantity": "β", "value": 99.99, "conditions": "at an unlisted temperature", "source": "Schleid and Meyer, Journal of the Less-Common Metals 149, 73, 1989; COD 1530724"}], "calculated": {"learned potentials": [{"method": "MACE-MPA-0 (a learned potential that was trained on PBE), at its own relaxed structure and not DFT's", "program": "UPET 0.3.1; MACE 0.3.16; ASE 3.30", "calculation": "a look by learned potentials", "values": {"volume": 15.22}, "minus_measured": {"volume": 0.25}, "vCPU_hours": 0.19, "longest_run": "The learned potentials MACE-MPA-0, PET-MAD, PET-OMat and PET-OMATPES, relaxation in each (8 atoms): 48 s on 4 vCPUs (AMD EPYC)", "time_is_shared_with": ["PET-OMat"]}, {"method": "PET-OMat (a learned potential that was trained on PBE), at its own relaxed structure and not DFT's", "program": "UPET 0.3.1; MACE 0.3.16; ASE 3.30", "calculation": "a look by learned potentials", "values": {"volume": 15.24}, "minus_measured": {"volume": 0.27}, "vCPU_hours": 0.19, "longest_run": "The learned potentials MACE-MPA-0, PET-MAD, PET-OMat and PET-OMATPES, relaxation in each (8 atoms): 48 s on 4 vCPUs (AMD EPYC)", "time_is_shared_with": ["MACE-MPA-0"]}], "the local density approximation": [{"method": "LDA", "program": "our DFT code", "values": {"volume": 14.26, "a": 13.915, "b": 3.577, "c": 8.717, "β": 99.53}, "minus_measured": {"volume": -0.71, "a": -0.282, "b": -0.05, "c": -0.139, "β": -0.46}, "volume_above_measured_percent": -4.7, "vCPU_hours": 0.14, "longest_run": "Our DFT code, LDA relaxation (15 atoms, 60 k-points, 7 steps): 39 s on 4 vCPUs (Intel Xeon)"}], "GGAs": [{"method": "AM05", "program": "VASP 6.6.1", "values": {"volume": 14.73, "a": 14.165, "b": 3.596, "c": 8.81, "β": 100}, "minus_measured": {"volume": -0.24, "a": -0.032, "b": -0.031, "c": -0.046, "β": 0.01}, "volume_above_measured_percent": -1.6}, {"method": "BLYP", "program": "our DFT code", "values": {"volume": 15.8, "a": 14.639, "b": 3.655, "c": 9.01, "β": 100.53}, "minus_measured": {"volume": 0.83, "a": 0.442, "b": 0.028, "c": 0.154, "β": 0.54}, "volume_above_measured_percent": 5.5, "vCPU_hours": 0.12, "longest_run": "Our DFT code, BLYP relaxation (15 atoms, 60 k-points, 7 steps): 29 s on 4 vCPUs (AMD EPYC)"}, {"method": "PBE", "program": "VASP 6.6.1", "values": {"volume": 15.25, "a": 14.387, "b": 3.627, "c": 8.912, "β": 100.26}, "minus_measured": {"volume": 0.28, "a": 0.19, "b": 0.0, "c": 0.056, "β": 0.27}, "volume_above_measured_percent": 1.9}, {"method": "PBE", "program": "our DFT code", "values": {"volume": 15.26, "a": 14.394, "b": 3.627, "c": 8.914, "β": 100.28}, "minus_measured": {"volume": 0.29, "a": 0.197, "b": 0.0, "c": 0.058, "β": 0.29}, "volume_above_measured_percent": 2.0, "vCPU_hours": 0.15, "longest_run": "Our DFT code, PBE relaxation (15 atoms, 60 k-points, 8 steps): 51 s on 4 vCPUs (Intel Xeon)"}, {"method": "PBEsol", "program": "our DFT code", "values": {"volume": 14.68, "a": 14.116, "b": 3.597, "c": 8.801, "β": 99.86}, "minus_measured": {"volume": -0.29, "a": -0.081, "b": -0.03, "c": -0.055, "β": -0.13}, "volume_above_measured_percent": -2.0, "vCPU_hours": 0.11, "longest_run": "Our DFT code, PBEsol relaxation (15 atoms, 60 k-points, 7 steps): 27 s on 4 vCPUs (AMD EPYC)"}, {"method": "PBEsol", "program": "VASP 6.6.1", "values": {"volume": 14.67, "a": 14.115, "b": 3.596, "c": 8.8, "β": 99.86}, "minus_measured": {"volume": -0.3, "a": -0.082, "b": -0.031, "c": -0.056, "β": -0.13}, "volume_above_measured_percent": -2.0}, {"method": "revPBE", "program": "our DFT code", "values": {"volume": 15.57, "a": 14.535, "b": 3.643, "c": 8.971, "β": 100.48}, "minus_measured": {"volume": 0.6, "a": 0.338, "b": 0.016, "c": 0.115, "β": 0.49}, "volume_above_measured_percent": 4.0, "vCPU_hours": 0.11, "longest_run": "Our DFT code, revPBE relaxation (15 atoms, 60 k-points, 7 steps): 29 s on 4 vCPUs (AMD EPYC)"}, {"method": "RPBE", "program": "our DFT code", "values": {"volume": 15.68, "a": 14.584, "b": 3.65, "c": 8.992, "β": 100.55}, "minus_measured": {"volume": 0.71, "a": 0.387, "b": 0.023, "c": 0.136, "β": 0.56}, "volume_above_measured_percent": 4.8, "vCPU_hours": 0.19, "longest_run": "Our DFT code, RPBE relaxation (15 atoms, 60 k-points, 9 steps): 82 s on 4 vCPUs (AMD EPYC)"}], "GGAs with dispersion forces": [{"method": "BEEF-vdW", "program": "VASP 6.6.1", "values": {"volume": 15.44, "a": 14.458, "b": 3.638, "c": 8.951, "β": 100.3}, "minus_measured": {"volume": 0.47, "a": 0.261, "b": 0.011, "c": 0.095, "β": 0.31}, "volume_above_measured_percent": 3.2}, {"method": "optB86b-vdW", "program": "VASP 6.6.1", "values": {"volume": 14.93, "a": 14.205, "b": 3.614, "c": 8.856, "β": 99.84}, "minus_measured": {"volume": -0.04, "a": 0.008, "b": -0.013, "c": 0.0, "β": -0.15}, "volume_above_measured_percent": -0.3}, {"method": "optB88-vdW", "program": "VASP 6.6.1", "values": {"volume": 15.11, "a": 14.289, "b": 3.623, "c": 8.889, "β": 99.95}, "minus_measured": {"volume": 0.14, "a": 0.092, "b": -0.004, "c": 0.033, "β": -0.04}, "volume_above_measured_percent": 0.9}, {"method": "PBE+D3", "program": "our DFT code", "values": {"volume": 14.95, "a": 14.241, "b": 3.612, "c": 8.856, "β": 100.02}, "minus_measured": {"volume": -0.02, "a": 0.044, "b": -0.015, "c": 0.0, "β": 0.03}, "volume_above_measured_percent": -0.1, "vCPU_hours": 0.17, "longest_run": "Our DFT code, PBE+D3 relaxation (15 atoms, 60 k-points, 7 steps): 47 s on 4 vCPUs (Intel Xeon)"}, {"method": "rev-vdW-DF2", "program": "VASP 6.6.1", "values": {"volume": 14.96, "a": 14.225, "b": 3.615, "c": 8.862, "β": 99.88}, "minus_measured": {"volume": -0.01, "a": 0.028, "b": -0.012, "c": 0.006, "β": -0.11}, "volume_above_measured_percent": 0.0}, {"method": "revPBE+D3", "program": "our DFT code", "values": {"volume": 14.98, "a": 14.252, "b": 3.613, "c": 8.863, "β": 100.03}, "minus_measured": {"volume": 0.01, "a": 0.055, "b": -0.014, "c": 0.007, "β": 0.04}, "volume_above_measured_percent": 0.1, "vCPU_hours": 0.12, "longest_run": "Our DFT code, revPBE+D3 single point with band energies (15 atoms, 60 k-points, bands at 88 k-points): 25 s on 4 vCPUs (AMD EPYC)"}, {"method": "rVV10", "program": "VASP 6.6.1", "values": {"volume": 15.45, "a": 14.417, "b": 3.648, "c": 8.954, "β": 100.07}, "minus_measured": {"volume": 0.48, "a": 0.22, "b": 0.021, "c": 0.098, "β": 0.08}, "volume_above_measured_percent": 3.2}, {"method": "vdW-DF-cx", "program": "VASP 6.6.1", "values": {"volume": 14.77, "a": 14.129, "b": 3.605, "c": 8.826, "β": 99.74}, "minus_measured": {"volume": -0.2, "a": -0.068, "b": -0.022, "c": -0.03, "β": -0.25}, "volume_above_measured_percent": -1.3}, {"method": "vdW-DF2", "program": "VASP 6.6.1", "values": {"volume": 16.1, "a": 14.714, "b": 3.679, "c": 9.069, "β": 100.42}, "minus_measured": {"volume": 1.13, "a": 0.517, "b": 0.052, "c": 0.213, "β": 0.43}, "volume_above_measured_percent": 7.5}, {"method": "vdW-DF3-opt2", "program": "VASP 6.6.1", "values": {"volume": 14.9, "a": 14.191, "b": 3.612, "c": 8.848, "β": 99.83}, "minus_measured": {"volume": -0.07, "a": -0.006, "b": -0.015, "c": -0.008, "β": -0.16}, "volume_above_measured_percent": -0.5}], "meta-GGAs": [{"method": "LAK", "program": "VASP 6.6.1", "values": {"volume": 15.45, "a": 14.454, "b": 3.642, "c": 8.944, "β": 100.22}, "minus_measured": {"volume": 0.48, "a": 0.257, "b": 0.015, "c": 0.088, "β": 0.23}, "volume_above_measured_percent": 3.2}, {"method": "MS2", "program": "VASP 6.6.1", "values": {"volume": 14.72, "a": 14.151, "b": 3.599, "c": 8.809, "β": 100.06}, "minus_measured": {"volume": -0.25, "a": -0.046, "b": -0.028, "c": -0.047, "β": 0.07}, "volume_above_measured_percent": -1.6}, {"method": "revTPSS", "program": "VASP 6.6.1", "values": {"volume": 14.98, "a": 14.19, "b": 3.625, "c": 8.867, "β": 99.8}, "minus_measured": {"volume": 0.01, "a": -0.007, "b": -0.002, "c": 0.011, "β": -0.19}, "volume_above_measured_percent": 0.1}, {"method": "r²SCAN", "program": "our DFT code", "values": {"volume": 14.96, "a": 14.233, "b": 3.614, "c": 8.856, "β": 99.92}, "minus_measured": {"volume": -0.01, "a": 0.036, "b": -0.013, "c": 0.0, "β": -0.07}, "volume_above_measured_percent": -0.1, "vCPU_hours": 0.17, "longest_run": "Our DFT code, r²SCAN single point (15 atoms, 60 k-points, spin-polarised): 44 s on 4 vCPUs (Intel Xeon)"}, {"method": "r²SCAN", "program": "VASP 6.6.1", "values": {"volume": 15.0, "a": 14.247, "b": 3.618, "c": 8.865, "β": 99.93}, "minus_measured": {"volume": 0.03, "a": 0.05, "b": -0.009, "c": 0.009, "β": -0.06}, "volume_above_measured_percent": 0.2}, {"method": "r²SCAN+D3", "program": "our DFT code", "values": {"volume": 14.82, "a": 14.159, "b": 3.608, "c": 8.83, "β": 99.79}, "minus_measured": {"volume": -0.15, "a": -0.038, "b": -0.019, "c": -0.026, "β": -0.2}, "volume_above_measured_percent": -1.0, "vCPU_hours": 0.22, "longest_run": "Our DFT code, r²SCAN+D3 single point (15 atoms, 60 k-points, spin-polarised): 68 s on 4 vCPUs (Intel Xeon)"}, {"method": "r²SCAN+D4", "program": "our DFT code", "values": {"volume": 14.86, "a": 14.183, "b": 3.609, "c": 8.837, "β": 99.83}, "minus_measured": {"volume": -0.11, "a": -0.014, "b": -0.018, "c": -0.019, "β": -0.16}, "volume_above_measured_percent": -0.8, "vCPU_hours": 0.17, "longest_run": "Our DFT code, r²SCAN+D4 single point (15 atoms, 60 k-points, spin-polarised): 35 s on 4 vCPUs (Intel Xeon)"}, {"method": "r²SCAN+rVV10", "program": "our DFT code", "values": {"volume": 14.8, "a": 14.137, "b": 3.609, "c": 8.827, "β": 99.72}, "minus_measured": {"volume": -0.17, "a": -0.06, "b": -0.018, "c": -0.029, "β": -0.27}, "volume_above_measured_percent": -1.2, "vCPU_hours": 0.2, "longest_run": "Our DFT code, r²SCAN+rVV10 relaxation (15 atoms, 60 k-points, 7 steps): 17 s on 16 vCPUs (AMD EPYC)"}, {"method": "SCAN", "program": "VASP 6.6.1", "values": {"volume": 14.83, "a": 14.181, "b": 3.607, "c": 8.828, "β": 99.99}, "minus_measured": {"volume": -0.14, "a": -0.016, "b": -0.02, "c": -0.028, "β": 0.0}, "volume_above_measured_percent": -1.0}], "hybrid functionals": [{"method": "B3LYP", "program": "our DFT code", "values": {"volume": 15.41, "a": 14.484, "b": 3.63, "c": 8.937, "β": 100.36}, "minus_measured": {"volume": 0.44, "a": 0.287, "b": 0.003, "c": 0.081, "β": 0.37}, "volume_above_measured_percent": 2.9, "vCPU_hours": 0.96, "longest_run": "Our DFT code, B3LYP relaxation (15 atoms, 15 k-points, 6 steps): 1.7 min on 16 vCPUs (AMD EPYC)"}, {"method": "HSE06", "program": "our DFT code", "values": {"volume": 14.92, "a": 14.26, "b": 3.604, "c": 8.848, "β": 100.12}, "minus_measured": {"volume": -0.05, "a": 0.063, "b": -0.023, "c": -0.008, "β": 0.13}, "volume_above_measured_percent": -0.3, "vCPU_hours": 1.2, "longest_run": "Our DFT code, HSE06 relaxation (15 atoms, 15 k-points, 5 steps): 2.8 min on 16 vCPUs (AMD EPYC)"}, {"method": "HSE06+D3", "program": "our DFT code", "values": {"volume": 14.49, "a": 14.021, "b": 3.589, "c": 8.765, "β": 99.67}, "minus_measured": {"volume": -0.48, "a": -0.176, "b": -0.038, "c": -0.091, "β": -0.32}, "volume_above_measured_percent": -3.2, "vCPU_hours": 1.3, "longest_run": "Our DFT code, HSE06 single point with band energies (15 atoms, 36 k-points, bands at 6 k-points): 2.0 min on 16 vCPUs (AMD EPYC)"}, {"method": "HSEsol", "program": "our DFT code", "values": {"volume": 14.54, "a": 14.073, "b": 3.585, "c": 8.773, "β": 99.83}, "minus_measured": {"volume": -0.43, "a": -0.124, "b": -0.042, "c": -0.083, "β": -0.16}, "volume_above_measured_percent": -2.9, "vCPU_hours": 1.1, "longest_run": "Our DFT code, HSEsol relaxation (15 atoms, 15 k-points, 6 steps): 1.7 min on 16 vCPUs (AMD EPYC)"}, {"method": "PBE0", "program": "our DFT code", "values": {"volume": 14.93, "a": 14.257, "b": 3.605, "c": 8.85, "β": 100.1}, "minus_measured": {"volume": -0.04, "a": 0.06, "b": -0.022, "c": -0.006, "β": 0.11}, "volume_above_measured_percent": -0.3, "vCPU_hours": 1.2, "longest_run": "Our DFT code, PBE0 relaxation (15 atoms, 15 k-points, 5 steps): 2.8 min on 16 vCPUs (AMD EPYC)"}, {"method": "r²SCAN0", "program": "our DFT code", "values": {"volume": 14.8, "a": 14.176, "b": 3.602, "c": 8.824, "β": 99.87}, "minus_measured": {"volume": -0.17, "a": -0.021, "b": -0.025, "c": -0.032, "β": -0.12}, "volume_above_measured_percent": -1.2, "vCPU_hours": 1.2, "longest_run": "Our DFT code, r²SCAN0 single point with band energies (15 atoms, 30 k-points, bands at 5 k-points): 2.1 min on 16 vCPUs (Intel Xeon)"}, {"method": "r²SCANh", "program": "our DFT code", "values": {"volume": 14.89, "a": 14.211, "b": 3.608, "c": 8.844, "β": 99.91}, "minus_measured": {"volume": -0.08, "a": 0.014, "b": -0.019, "c": -0.012, "β": -0.08}, "volume_above_measured_percent": -0.5, "vCPU_hours": 1.1, "longest_run": "Our DFT code, r²SCANh relaxation (15 atoms, 15 k-points, 4 steps): 2.2 min on 16 vCPUs (AMD EPYC)"}]}, "without_a_value": [{"methods": ["HSE06 in VASP"], "why": "Our set-up doesn't run it."}, {"methods": ["r²SCAN in ABINIT"], "why": "Our set-up doesn't run it."}, {"methods": ["r²SCAN-L in VASP"], "why": "Our set-up doesn't run it."}, {"methods": ["OFR2 in VASP"], "why": "Our set-up doesn't run it."}]}